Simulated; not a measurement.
{"formula": "Co2TiSi", "space_group": "Fm-3m", "property": "magnetic order and moments", "units": {"net spin moment": "μB per formula unit"}, "notes": ["A measured moment includes the orbital part, which a calculation without spin–orbit coupling leaves out.", "The starting structure is a calculated one from the Materials Project, with 4 atoms in the primitive cell.", "Each ground state has the lowest of a few collinear magnetic orders, which needn't be the real crystal's.", "A method without structure_from relaxed the crystal itself. Its time sums all of its runs on this crystal, with any search of magnetic orders. A method with structure_from starts from that ground state, whose runs its time leaves out, and so does one with relaxed_again_from, which then relaxes the crystal by its own method. Runs on elements and free atoms, which many crystals share, are mostly left out too. Machines differ, so like runs' times can differ severalfold. K-points are counted before symmetry."], "measured": [{"quantity": "net moment", "value": 1.96, "conditions": "at 5 K, by SQUID magnetometry, on a polycrystal", "source": "Barth et al., arXiv:0907.3562, 2009"}], "calculated": {"the local density approximation": [{"method": "LDA, of the spins alone", "program": "our DFT code", "values": {"net spin moment": 1.43}, "minus_measured": {"net spin moment": -0.53}, "magnetic_order": "ferromagnetic", "vCPU_hours": 0.78, "longest_run": "Our DFT code, LDA single point (8 atoms, 512 k-points, spin-polarised, light settings): 45 s on 16 vCPUs (AMD EPYC)"}], "GGAs": [{"method": "AM05, of the spins alone", "program": "VASP 6.6.1", "values": {"net spin moment": 1.83}, "minus_measured": {"net spin moment": -0.13}, "magnetic_order": "ferromagnetic"}, {"method": "BLYP, of the spins alone", "program": "our DFT code", "values": {"net spin moment": 2.0}, "minus_measured": {"net spin moment": 0.04}, "magnetic_order": "ferromagnetic", "vCPU_hours": 0.21, "longest_run": "Our DFT code, BLYP relaxation (8 atoms, 392 k-points, spin-polarised, 8 steps): 30 s on 4 vCPUs (Intel Xeon)"}, {"method": "PBE, of the spins alone", "program": "VASP 6.6.1", "values": {"net spin moment": 2.0}, "minus_measured": {"net spin moment": 0.04}, "magnetic_order": "ferromagnetic"}, {"method": "PBE, of the spins alone", "program": "our DFT code", "values": {"net spin moment": 2.0}, "minus_measured": {"net spin moment": 0.04}, "magnetic_order": "ferromagnetic", "vCPU_hours": 0.28, "longest_run": "Our DFT code, PBE single point (16 atoms, 432 k-points, spin-polarised): 34 s on 4 vCPUs (Intel Xeon)"}, {"method": "PBEsol, of the spins alone", "program": "our DFT code", "values": {"net spin moment": 1.97}, "minus_measured": {"net spin moment": 0.01}, "magnetic_order": "ferromagnetic", "vCPU_hours": 0.35, "longest_run": "Our DFT code, PBEsol relaxation (8 atoms, 392 k-points, spin-polarised, 13 steps): 48 s on 4 vCPUs (Intel Xeon)"}, {"method": "PBEsol, of the spins alone", "program": "VASP 6.6.1", "values": {"net spin moment": 1.97}, "minus_measured": {"net spin moment": 0.01}, "magnetic_order": "ferromagnetic"}, {"method": "revPBE, of the spins alone", "program": "our DFT code", "values": {"net spin moment": 2.0}, "minus_measured": {"net spin moment": 0.04}, "magnetic_order": "ferromagnetic", "vCPU_hours": 0.18, "longest_run": "Our DFT code, revPBE relaxation (8 atoms, 392 k-points, spin-polarised, 7 steps): 27 s on 4 vCPUs (Intel Xeon)"}, {"method": "RPBE, of the spins alone", "program": "our DFT code", "values": {"net spin moment": 2.0}, "minus_measured": {"net spin moment": 0.04}, "magnetic_order": "ferromagnetic", "vCPU_hours": 0.18, "longest_run": "Our DFT code, RPBE relaxation (8 atoms, 392 k-points, spin-polarised, 7 steps): 24 s on 4 vCPUs (Intel Xeon)"}], "GGAs with dispersion forces": [{"method": "BEEF-vdW, of the spins alone", "program": "VASP 6.6.1", "values": {"net spin moment": 2.0}, "minus_measured": {"net spin moment": 0.04}, "magnetic_order": "ferromagnetic"}, {"method": "optB86b-vdW, of the spins alone", "program": "VASP 6.6.1", "values": {"net spin moment": 1.99}, "minus_measured": {"net spin moment": 0.03}, "magnetic_order": "ferromagnetic"}, {"method": "optB88-vdW, of the spins alone", "program": "VASP 6.6.1", "values": {"net spin moment": 2.0}, "minus_measured": {"net spin moment": 0.04}, "magnetic_order": "ferromagnetic"}, {"method": "PBE+D3, of the spins alone", "program": "our DFT code", "values": {"net spin moment": 2.0}, "minus_measured": {"net spin moment": 0.04}, "magnetic_order": "ferromagnetic", "vCPU_hours": 0.32, "longest_run": "Our DFT code, PBE+D3 single point (16 atoms, 486 k-points, spin-polarised): 33 s on 4 vCPUs (Intel Xeon)"}, {"method": "rev-vdW-DF2, of the spins alone", "program": "VASP 6.6.1", "values": {"net spin moment": 1.99}, "minus_measured": {"net spin moment": 0.03}, "magnetic_order": "ferromagnetic"}, {"method": "revPBE+D3, of the spins alone", "program": "our DFT code", "values": {"net spin moment": 2.0}, "minus_measured": {"net spin moment": 0.04}, "magnetic_order": "ferromagnetic", "vCPU_hours": 0.33, "longest_run": "Our DFT code, revPBE+D3 single point (16 atoms, 486 k-points, spin-polarised): 42 s on 4 vCPUs (Intel Xeon)"}, {"method": "rVV10, of the spins alone", "program": "VASP 6.6.1", "values": {"net spin moment": 2.0}, "minus_measured": {"net spin moment": 0.04}, "magnetic_order": "ferromagnetic"}, {"method": "vdW-DF-cx, of the spins alone", "program": "VASP 6.6.1", "values": {"net spin moment": 1.98}, "minus_measured": {"net spin moment": 0.02}, "magnetic_order": "ferromagnetic"}, {"method": "vdW-DF2, of the spins alone", "program": "VASP 6.6.1", "values": {"net spin moment": 2.0}, "minus_measured": {"net spin moment": 0.04}, "magnetic_order": "ferromagnetic"}, {"method": "vdW-DF3-opt2, of the spins alone", "program": "VASP 6.6.1", "values": {"net spin moment": 1.98}, "minus_measured": {"net spin moment": 0.02}, "magnetic_order": "ferromagnetic"}], "meta-GGAs": [{"method": "LAK, of the spins alone", "program": "VASP 6.6.1", "values": {"net spin moment": 2.0}, "minus_measured": {"net spin moment": 0.04}, "magnetic_order": "ferromagnetic"}, {"method": "MS2, of the spins alone", "program": "VASP 6.6.1", "notes": ["In our tests on magnetic metals, MS2's runs in VASP on one structure settled in states up to 0.17 eV per atom apart."], "values": {"net spin moment": 2.0}, "minus_measured": {"net spin moment": 0.04}, "magnetic_order": "ferromagnetic"}, {"method": "OFR2, of the spins alone", "program": "VASP 6.6.1", "values": {"net spin moment": 2.0}, "minus_measured": {"net spin moment": 0.04}, "magnetic_order": "ferromagnetic"}, {"method": "revTPSS, of the spins alone", "program": "VASP 6.6.1", "values": {"net spin moment": 2.0}, "minus_measured": {"net spin moment": 0.04}, "magnetic_order": "ferromagnetic"}, {"method": "r²SCAN+D3, of the spins alone", "program": "our DFT code", "values": {"net spin moment": 2.0}, "minus_measured": {"net spin moment": 0.04}, "magnetic_order": "ferromagnetic", "vCPU_hours": 0.37, "longest_run": "Our DFT code, r²SCAN+D3 single point (8 atoms, 864 k-points, spin-polarised): 27 s on 4 vCPUs (Intel Xeon)"}, {"method": "r²SCAN+D4, of the spins alone", "program": "our DFT code", "values": {"net spin moment": 2.0}, "minus_measured": {"net spin moment": 0.04}, "magnetic_order": "ferromagnetic", "vCPU_hours": 0.32, "longest_run": "Our DFT code, r²SCAN+D4 single point (16 atoms, 216 k-points, spin-polarised, light settings): 24 s on 4 vCPUs (Intel Xeon)"}, {"method": "r²SCAN+rVV10, of the spins alone", "program": "our DFT code", "values": {"net spin moment": 2.0}, "minus_measured": {"net spin moment": 0.04}, "magnetic_order": "ferromagnetic", "vCPU_hours": 0.38, "longest_run": "Our DFT code, r²SCAN+rVV10 relaxation (8 atoms, 500 k-points, spin-polarised, 7 steps): 14 s on 16 vCPUs (Intel Xeon)"}, {"method": "r²SCAN, of the spins alone", "program": "our DFT code", "values": {"net spin moment": 2.0}, "minus_measured": {"net spin moment": 0.04}, "magnetic_order": "ferromagnetic", "vCPU_hours": 0.31, "longest_run": "Our DFT code, r²SCAN single point (8 atoms, 864 k-points, spin-polarised): 26 s on 4 vCPUs (Intel Xeon)"}, {"method": "r²SCAN, of the spins alone", "program": "VASP 6.6.1", "values": {"net spin moment": 2.0}, "minus_measured": {"net spin moment": 0.04}, "magnetic_order": "ferromagnetic"}, {"method": "r²SCAN, of the spins alone", "program": "ABINIT 10.8.3", "values": {"net spin moment": 2.0}, "minus_measured": {"net spin moment": 0.04}, "magnetic_order": "ferromagnetic"}], "hybrid functionals": [{"method": "B3LYP, of the spins alone", "program": "our DFT code", "notes": ["In a magnetic alloy or element, B3LYP has several states of the d orbitals, and one of lower symmetry may lie below this one. In our tests in HSE06 one did in four of eight such metals, by 0.04 to 0.21 eV per atom. Opposed spins can themselves lower the symmetry and reach such a state, so the difference between the two orders may be off by as much."], "values": {"net spin moment": 2.0}, "minus_measured": {"net spin moment": 0.04}, "magnetic_order": "ferromagnetic", "vCPU_hours": 7.4, "longest_run": "Our DFT code, B3LYP relaxation (8 atoms, 256 k-points, spin-polarised, 5 steps): 13 min on 16 vCPUs (Intel Xeon)"}, {"method": "HSE06+D3, of the spins alone", "program": "our DFT code", "notes": ["In a magnetic alloy or element, HSE06+D3 has several states of the d orbitals, and one of lower symmetry may lie below this one. In our tests in HSE06 one did in four of eight such metals, by 0.04 to 0.21 eV per atom. Opposed spins can themselves lower the symmetry and reach such a state, so the difference between the two orders may be off by as much."], "values": {"net spin moment": 2.0}, "minus_measured": {"net spin moment": 0.04}, "magnetic_order": "ferromagnetic", "vCPU_hours": 5.8, "longest_run": "Our DFT code, HSE06+D3 relaxation (8 atoms, 256 k-points, spin-polarised, 5 steps): 8.8 min on 16 vCPUs (Intel Xeon)"}, {"method": "HSE06, of the spins alone", "program": "our DFT code", "notes": ["In a magnetic alloy or element, HSE06 has several states of the d orbitals, and one of lower symmetry may lie below this one. In our tests in HSE06 one did in four of eight such metals, by 0.04 to 0.21 eV per atom. Opposed spins can themselves lower the symmetry and reach such a state, so the difference between the two orders may be off by as much."], "values": {"net spin moment": 2.0}, "minus_measured": {"net spin moment": 0.04}, "magnetic_order": "ferromagnetic", "vCPU_hours": 4.9, "longest_run": "Our DFT code, HSE06 relaxation (8 atoms, 256 k-points, spin-polarised, 6 steps): 6.0 min on 16 vCPUs (AMD EPYC)"}, {"method": "HSEsol, of the spins alone", "program": "our DFT code", "notes": ["In a magnetic alloy or element, HSEsol has several states of the d orbitals, and one of lower symmetry may lie below this one. In our tests in HSE06 one did in four of eight such metals, by 0.04 to 0.21 eV per atom. Opposed spins can themselves lower the symmetry and reach such a state, so the difference between the two orders may be off by as much."], "values": {"net spin moment": 2.0}, "minus_measured": {"net spin moment": 0.04}, "magnetic_order": "ferromagnetic", "vCPU_hours": 4.6, "longest_run": "Our DFT code, HSEsol relaxation (8 atoms, 256 k-points, spin-polarised, 5 steps): 7.7 min on 16 vCPUs (Intel Xeon)"}, {"method": "PBE0, of the spins alone", "program": "our DFT code", "notes": ["In a magnetic alloy or element, PBE0 has several states of the d orbitals, and one of lower symmetry may lie below this one. In our tests in HSE06 one did in four of eight such metals, by 0.04 to 0.21 eV per atom. Opposed spins can themselves lower the symmetry and reach such a state, so the difference between the two orders may be off by as much."], "values": {"net spin moment": 2.0}, "minus_measured": {"net spin moment": 0.04}, "magnetic_order": "ferromagnetic", "vCPU_hours": 6.6, "longest_run": "Our DFT code, PBE0 relaxation (8 atoms, 256 k-points, spin-polarised, 6 steps): 7.8 min on 16 vCPUs (AMD EPYC)"}, {"method": "r²SCAN0, of the spins alone", "program": "our DFT code", "notes": ["In a magnetic alloy or element, r²SCAN0 has several states of the d orbitals, and one of lower symmetry may lie below this one. In our tests in HSE06 one did in four of eight such metals, by 0.04 to 0.21 eV per atom. Opposed spins can themselves lower the symmetry and reach such a state, so the difference between the two orders may be off by as much."], "values": {"net spin moment": 2.0}, "minus_measured": {"net spin moment": 0.04}, "magnetic_order": "ferrimagnetic", "vCPU_hours": 7.0, "longest_run": "Our DFT code, r²SCAN0 relaxation (8 atoms, 256 k-points, spin-polarised, 6 steps): 9.4 min on 16 vCPUs (AMD EPYC)"}, {"method": "r²SCANh, of the spins alone", "program": "our DFT code", "notes": ["In a magnetic alloy or element, r²SCANh has several states of the d orbitals, and one of lower symmetry may lie below this one. In our tests in HSE06 one did in four of eight such metals, by 0.04 to 0.21 eV per atom. Opposed spins can themselves lower the symmetry and reach such a state, so the difference between the two orders may be off by as much."], "values": {"net spin moment": 2.0}, "minus_measured": {"net spin moment": 0.04}, "magnetic_order": "ferromagnetic", "vCPU_hours": 6.1, "longest_run": "Our DFT code, r²SCANh relaxation (8 atoms, 256 k-points, spin-polarised, 5 steps): 11 min on 16 vCPUs (Intel Xeon)"}]}, "without_a_value": [{"methods": ["SCAN in VASP"], "why": "Our set-up doesn't run it."}, {"methods": ["PBE+U in our DFT code"], "why": "Our set-up doesn't run it: PBE+U's Hubbard U and elements' energies were fitted to oxides, and don't hold in an alloy."}, {"methods": ["r²SCAN-L in VASP"], "why": "It gave no result. The electrons settled in another state when the bands were calculated."}]}